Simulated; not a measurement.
{"formula": "Eu2W3O12", "space_group": "C2/c", "property": "cell", "units": {"volume": "Å³ per atom", "a": "Å", "b": "Å", "c": "Å", "β": "degrees"}, "notes": ["The measured volume is a single paper's, mostly at room temperature, and other papers' can differ from it by 1 or 2%.", "A calculated cell leaves out zero-point and thermal expansion, unless its method names them.", "The starting structure is a measured one from the Crystallography Open Database, with 34 atoms in the primitive cell.", "The ground states with a U are in PBE+U (U = 6.2 eV on W).", "Each ground state has the lowest of a few collinear magnetic orders, which needn't be the real crystal's.", "The measured cell has been carried to the calculated one's setting, which needn't be its paper's.", "A method without structure_from relaxed the crystal itself. Its time sums all of its runs on this crystal, with any search of magnetic orders. A method with structure_from starts from that ground state, whose runs its time leaves out, and so does one with relaxed_again_from, which then relaxes the crystal by its own method. Runs on elements and free atoms, which many crystals share, are mostly left out too. Machines differ, so like runs' times can differ severalfold. K-points are counted before symmetry."], "notes_on_several_methods": [{"methods": ["LDA", "BLYP", "PBE", "PBEsol", "revPBE", "RPBE", "PBE+D3", "revPBE+D3"], "note": "The ground state's runs didn't search the filling of the open d or f shell, so a state of lower energy, perhaps with a gap, may have been missed."}, {"methods": ["r²SCAN", "r²SCAN+D3", "r²SCAN+D4", "r²SCAN+rVV10"], "note": "r²SCAN puts Eu's filled 4f levels too high, which narrows the gap of a compound of divalent Eu or closes it, and its volume can be 5% too small. It also binds trivalent Eu too weakly, by about 0.6 eV for each Eu atom beyond its usual error, in our test against measurement."}], "measured": [{"quantity": "volume", "value": 13.89, "conditions": "at an unlisted temperature", "source": "Templeton and Zalkin, Acta Crystallographica 16, 762, 1963; COD 2310499"}, {"quantity": "a", "value": 7.676, "conditions": "at an unlisted temperature", "source": "Templeton and Zalkin, Acta Crystallographica 16, 762, 1963; COD 2310499"}, {"quantity": "b", "value": 11.463, "conditions": "at an unlisted temperature", "source": "Templeton and Zalkin, Acta Crystallographica 16, 762, 1963; COD 2310499"}, {"quantity": "c", "value": 11.396, "conditions": "at an unlisted temperature", "source": "Templeton and Zalkin, Acta Crystallographica 16, 762, 1963; COD 2310499"}, {"quantity": "β", "value": 109.63, "conditions": "at an unlisted temperature", "source": "Templeton and Zalkin, Acta Crystallographica 16, 762, 1963; COD 2310499"}], "calculated": {"the local density approximation": [{"method": "LDA", "program": "dft", "values": {"volume": 13.19, "a": 7.539, "b": 10.991, "c": 11.262, "β": 105.97}, "minus_measured": {"volume": -0.7, "a": -0.137, "b": -0.472, "c": -0.134, "β": -3.66}, "volume_above_measured_percent": -5.0, "magnetic_order": "ferromagnetic", "vCPU_hours": 186, "longest_run": "LDA single point (136 atoms, 24 k-points, spin-polarised, light settings): 2.5 h on 32 vCPUs (Intel Xeon)"}], "GGAs": [{"method": "BLYP", "program": "dft", "values": {"volume": 15.26, "a": 7.897, "b": 11.843, "c": 11.794, "β": 109.84}, "minus_measured": {"volume": 1.37, "a": 0.221, "b": 0.38, "c": 0.398, "β": 0.21}, "volume_above_measured_percent": 9.9, "magnetic_order": "ferromagnetic, undecided", "vCPU_hours": 12, "longest_run": "BLYP relaxation (34 atoms, 96 k-points, spin-polarised, 12 steps): 15 min on 16 vCPUs (Intel Xeon)"}, {"method": "PBE", "program": "dft", "values": {"volume": 14.65, "a": 7.809, "b": 11.651, "c": 11.643, "β": 109.83}, "minus_measured": {"volume": 0.76, "a": 0.133, "b": 0.188, "c": 0.247, "β": 0.2}, "volume_above_measured_percent": 5.5, "magnetic_order": "ferromagnetic, undecided", "vCPU_hours": 11, "longest_run": "PBE relaxation (34 atoms, 96 k-points, spin-polarised, 12 steps): 12 min on 16 vCPUs (Intel Xeon)"}, {"method": "PBEsol", "program": "dft", "notes": ["PBEsol puts Eu's filled 4f levels too high, which narrows the gap of a compound of divalent Eu or closes it, and its volume can be 10% too small."], "values": {"volume": 13.89, "a": 7.694, "b": 11.37, "c": 11.456, "β": 109.57}, "minus_measured": {"volume": 0.0, "a": 0.018, "b": -0.093, "c": 0.06, "β": -0.06}, "volume_above_measured_percent": 0.0, "magnetic_order": "ferromagnetic", "vCPU_hours": 11, "longest_run": "PBEsol relaxation (34 atoms, 96 k-points, spin-polarised, 10 steps): 10 min on 16 vCPUs (Intel Xeon)"}, {"method": "revPBE", "program": "dft", "values": {"volume": 15.27, "a": 7.912, "b": 11.876, "c": 11.772, "β": 110.15}, "minus_measured": {"volume": 1.38, "a": 0.236, "b": 0.413, "c": 0.376, "β": 0.52}, "volume_above_measured_percent": 9.9, "magnetic_order": "ferromagnetic", "vCPU_hours": 73, "longest_run": "revPBE relaxation (136 atoms, 54 k-points, spin-polarised, 9 steps): 95 min on 32 vCPUs (Intel Xeon)"}, {"method": "RPBE", "program": "dft", "values": {"volume": 15.49, "a": 7.949, "b": 11.961, "c": 11.811, "β": 110.25}, "minus_measured": {"volume": 1.6, "a": 0.273, "b": 0.498, "c": 0.415, "β": 0.62}, "volume_above_measured_percent": 11.6, "magnetic_order": "ferromagnetic", "vCPU_hours": 123, "longest_run": "RPBE relaxation (136 atoms, 24 k-points, spin-polarised, 8 steps): 4.8 h on 16 vCPUs (AMD EPYC)"}], "GGAs with dispersion forces": [{"method": "PBE+D3", "program": "dft", "caution": "Some of these results are doubtful; see the notes after them.", "values": {"volume": 14.31, "a": 7.72, "b": 11.564, "c": 11.581, "β": 109.71}, "minus_measured": {"volume": 0.42, "a": 0.044, "b": 0.101, "c": 0.185, "β": 0.08}, "volume_above_measured_percent": 3.0, "magnetic_order": "ferromagnetic, undecided", "vCPU_hours": 13, "longest_run": "PBE+D3 single point (68 atoms, 120 k-points, spin-polarised): 15 min on 16 vCPUs (Intel Xeon)", "notes_on_the_results": {"notes": ["D3's coefficients change steeply with this crystal's size, which may have given it a false cell, energy, modulus or magnetic order."]}}, {"method": "revPBE+D3", "program": "dft", "caution": "Some of these results are doubtful; see the notes after them.", "values": {"volume": 14.33, "a": 7.721, "b": 11.598, "c": 11.576, "β": 109.92}, "minus_measured": {"volume": 0.44, "a": 0.045, "b": 0.135, "c": 0.18, "β": 0.29}, "volume_above_measured_percent": 3.2, "magnetic_order": "ferromagnetic, undecided", "vCPU_hours": 11, "longest_run": "revPBE+D3 relaxation (34 atoms, 96 k-points, spin-polarised, 17 steps): 11 min on 16 vCPUs (AMD EPYC)", "notes_on_the_results": {"notes": ["D3's coefficients change steeply with this crystal's size, which may have given it a false cell, energy, modulus or magnetic order."]}}], "meta-GGAs": [{"method": "r²SCAN", "program": "dft", "values": {"volume": 13.98, "a": 7.678, "b": 11.409, "c": 11.497, "β": 109.32}, "minus_measured": {"volume": 0.09, "a": 0.002, "b": -0.054, "c": 0.101, "β": -0.31}, "volume_above_measured_percent": 0.6, "magnetic_order": "ferromagnetic, undecided", "vCPU_hours": 13, "longest_run": "r²SCAN relaxation (34 atoms, 45 k-points, spin-polarised, 10 steps): 7.8 min on 16 vCPUs (AMD EPYC)"}, {"method": "r²SCAN+D3", "program": "dft", "values": {"volume": 13.78, "a": 7.643, "b": 11.344, "c": 11.457, "β": 109.31}, "minus_measured": {"volume": -0.11, "a": -0.033, "b": -0.119, "c": 0.061, "β": -0.32}, "volume_above_measured_percent": -0.8, "magnetic_order": "ferromagnetic, undecided", "vCPU_hours": 12, "longest_run": "r²SCAN+D3 relaxation (34 atoms, 45 k-points, spin-polarised, 12 steps): 6.2 min on 16 vCPUs (AMD EPYC)"}, {"method": "r²SCAN+D4", "program": "dft", "values": {"volume": 13.81, "a": 7.646, "b": 11.353, "c": 11.46, "β": 109.31}, "minus_measured": {"volume": -0.08, "a": -0.03, "b": -0.11, "c": 0.064, "β": -0.32}, "volume_above_measured_percent": -0.6, "magnetic_order": "ferromagnetic, undecided", "vCPU_hours": 59, "longest_run": "r²SCAN+D4 single point (136 atoms, 30 k-points, spin-polarised): 58 min on 32 vCPUs (AMD EPYC)"}, {"method": "r²SCAN+rVV10", "program": "dft", "values": {"volume": 13.69, "a": 7.625, "b": 11.312, "c": 11.439, "β": 109.3}, "minus_measured": {"volume": -0.2, "a": -0.051, "b": -0.151, "c": 0.043, "β": -0.33}, "volume_above_measured_percent": -1.4, "magnetic_order": "ferromagnetic, undecided", "vCPU_hours": 15, "longest_run": "r²SCAN+rVV10 relaxation (34 atoms, 45 k-points, spin-polarised, 11 steps): 8.6 min on 16 vCPUs (AMD EPYC)"}], "functionals with a Hubbard U": [{"method": "PBE+U", "program": "dft", "values": {"volume": 14.67, "a": 7.835, "b": 11.643, "c": 11.617, "β": 109.73}, "minus_measured": {"volume": 0.78, "a": 0.159, "b": 0.18, "c": 0.221, "β": 0.1}, "volume_above_measured_percent": 5.6, "magnetic_order": "ferromagnetic", "vCPU_hours": 12, "longest_run": "PBE+U relaxation (34 atoms, 96 k-points, spin-polarised, 8 steps): 12 min on 16 vCPUs (Intel Xeon)"}], "hybrid functionals": [{"method": "B3LYP", "program": "dft", "values": {"volume": 14.6, "a": 7.788, "b": 11.671, "c": 11.595, "β": 109.58}, "minus_measured": {"volume": 0.71, "a": 0.112, "b": 0.208, "c": 0.199, "β": -0.05}, "volume_above_measured_percent": 5.1, "magnetic_order": "ferromagnetic, undecided", "vCPU_hours": 243, "longest_run": "B3LYP relaxation (68 atoms, 4 k-points, spin-polarised, 10 steps): 4.8 h on 32 vCPUs (AMD EPYC)"}, {"method": "HSE06", "program": "dft", "values": {"volume": 14.12, "a": 7.718, "b": 11.507, "c": 11.471, "β": 109.55}, "minus_measured": {"volume": 0.23, "a": 0.042, "b": 0.044, "c": 0.075, "β": -0.08}, "volume_above_measured_percent": 1.6, "magnetic_order": "ferromagnetic, undecided", "vCPU_hours": 215, "longest_run": "HSE06 relaxation (68 atoms, 4 k-points, spin-polarised, 8 steps): 3.8 h on 32 vCPUs (Intel Xeon)"}, {"method": "HSE06+D3", "program": "dft", "caution": "Some of these results are doubtful; see the notes after them.", "values": {"volume": 13.61, "a": 7.63, "b": 11.338, "c": 11.352, "β": 109.48}, "minus_measured": {"volume": -0.28, "a": -0.046, "b": -0.125, "c": -0.044, "β": -0.15}, "volume_above_measured_percent": -2.0, "magnetic_order": "ferromagnetic, undecided", "vCPU_hours": 173, "longest_run": "HSE06+D3 relaxation (68 atoms, 4 k-points, spin-polarised, 8 steps): 3.1 h on 32 vCPUs (Intel Xeon)", "notes_on_the_results": {"notes": ["D3's coefficients change steeply with this crystal's size, which may have given it a false cell, energy, modulus or magnetic order."]}}, {"method": "HSEsol", "program": "dft", "values": {"volume": 13.63, "a": 7.639, "b": 11.298, "c": 11.364, "β": 109.12}, "minus_measured": {"volume": -0.26, "a": -0.037, "b": -0.165, "c": -0.032, "β": -0.51}, "volume_above_measured_percent": -1.9, "magnetic_order": "ferromagnetic, undecided", "vCPU_hours": 163, "longest_run": "HSEsol relaxation (68 atoms, 4 k-points, spin-polarised, 10 steps): 2.6 h on 32 vCPUs (AMD EPYC)"}, {"method": "PBE0", "program": "dft", "values": {"volume": 14.1, "a": 7.714, "b": 11.497, "c": 11.471, "β": 109.51}, "minus_measured": {"volume": 0.21, "a": 0.038, "b": 0.034, "c": 0.075, "β": -0.12}, "volume_above_measured_percent": 1.5, "magnetic_order": "ferromagnetic, undecided", "vCPU_hours": 275, "longest_run": "PBE0 relaxation (68 atoms, 4 k-points, spin-polarised, 8 steps): 3.7 h on 32 vCPUs (Intel Xeon)"}, {"method": "r²SCAN0", "program": "dft", "values": {"volume": 13.81, "a": 7.657, "b": 11.385, "c": 11.414, "β": 109.29}, "minus_measured": {"volume": -0.08, "a": -0.019, "b": -0.078, "c": 0.018, "β": -0.34}, "volume_above_measured_percent": -0.6, "magnetic_order": "ferromagnetic, undecided", "vCPU_hours": 178, "longest_run": "r²SCAN0 relaxation (68 atoms, 4 k-points, spin-polarised, 9 steps): 2.3 h on 32 vCPUs (AMD EPYC)"}, {"method": "r²SCANh", "program": "dft", "values": {"volume": 13.89, "a": 7.662, "b": 11.397, "c": 11.458, "β": 109.28}, "minus_measured": {"volume": 0.0, "a": -0.014, "b": -0.066, "c": 0.062, "β": -0.35}, "volume_above_measured_percent": 0.0, "magnetic_order": "ferromagnetic, undecided", "vCPU_hours": 96, "longest_run": "r²SCANh relaxation (34 atoms, 8 k-points, spin-polarised, 7 steps): 84 min on 16 vCPUs (Intel Xeon)"}]}}